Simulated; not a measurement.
{"formula": "CdO", "space_group": "Fm-3m", "property": "heat capacity and entropy", "units": {"heat capacity": "J/(K·mol of atoms)", "standard entropy": "J/(K·mol of atoms)"}, "notes": ["A measured heat capacity is at constant pressure, and so tends to lie above one at constant volume. It also includes any share of the spins and of the conduction electrons.", "A measured entropy includes any share of the spins and of the conduction electrons, and what expansion adds, which a value at a fixed volume leaves out.", "The starting structure is a measured one from the Crystallography Open Database, with 2 atoms in the primitive cell.", "A method without structure_from relaxed the crystal itself. Its time sums all of its runs on this crystal, with any search of magnetic orders. A method with structure_from starts from that ground state, whose runs its time leaves out, and so does one with relaxed_again_from, which then relaxes the crystal by its own method. Runs on elements and free atoms, which many crystals share, are mostly left out too. Machines differ, so like runs' times can differ severalfold. K-points are counted before symmetry."], "measured": [{"quantity": "heat capacity", "value": 21.85, "conditions": "at 300 K", "source": "quoted by Nath et al., arXiv:1603.06924, 2016"}, {"quantity": "standard entropy", "value": 27.4, "conditions": "at 298 K", "source": "quoted by the CRC Handbook of Chemistry and Physics, 2000"}], "calculated": {"learned potentials": [{"method": "PET-MAD", "program": "the learned potential PET-MAD", "relaxed_again_from": "r²SCAN", "calculation": "harmonic phonons in a learned potential", "qualified_as": {"heat capacity": "harmonic, at constant volume, on a structure that the potential relaxed and DFT didn't, at 298 K", "standard entropy": "harmonic, on a structure that the potential relaxed and DFT didn't, at 298 K"}, "values": {"heat capacity": 22.0, "standard entropy": 27.4}, "minus_measured": {"heat capacity": 0.1, "standard entropy": 0.0}, "vCPU_hours": 0.028, "longest_run": "phonopy, phonon spectrum and thermal properties from given force constants (2 atoms): 2 s on 4 vCPUs (AMD EPYC)"}, {"method": "PET-OMAD", "program": "the learned potential PET-OMAD", "relaxed_again_from": "r²SCAN", "calculation": "harmonic phonons in a learned potential", "qualified_as": {"heat capacity": "harmonic, at constant volume, on a structure that the potential relaxed and DFT didn't, at 298 K", "standard entropy": "harmonic, on a structure that the potential relaxed and DFT didn't, at 298 K"}, "values": {"heat capacity": 22.3, "standard entropy": 29.1}, "minus_measured": {"heat capacity": 0.4, "standard entropy": 1.7}, "vCPU_hours": 0.021, "longest_run": "phonopy, phonon spectrum and thermal properties from given force constants (2 atoms): 1 s on 4 vCPUs (AMD EPYC)"}, {"method": "PET-OMat", "program": "the learned potential PET-OMat", "relaxed_again_from": "r²SCAN", "calculation": "harmonic phonons in a learned potential", "qualified_as": {"heat capacity": "harmonic, at constant volume, on a structure that the potential relaxed and DFT didn't, at 298 K", "standard entropy": "harmonic, on a structure that the potential relaxed and DFT didn't, at 298 K"}, "values": {"heat capacity": 22.7, "standard entropy": 30.6}, "minus_measured": {"heat capacity": 0.8, "standard entropy": 3.2}, "vCPU_hours": 0.022, "longest_run": "phonopy, phonon spectrum and thermal properties from given force constants (2 atoms): 2 s on 4 vCPUs (AMD EPYC)"}]}}